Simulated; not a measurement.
{"formula": "MgF2", "space_group": "P4_2/mnm", "property": "optical phonons", "units": {"highest phonon at Γ without LO–TO splitting": "cm⁻¹"}, "notes": ["A measured frequency includes anharmonicity, which a harmonic one leaves out, and a mode that the measurement doesn't see can lie higher.", "The starting structure is a measured one from the Crystallography Open Database, with 6 atoms in the primitive cell.", "A method without structure_from relaxed the crystal itself. Its time sums all of its runs on this crystal, with any search of magnetic orders. A method with structure_from starts from that ground state, whose runs its time leaves out, and so does one with relaxed_again_from, which then relaxes the crystal by its own method. Runs on elements and free atoms, which many crystals share, are mostly left out too. Machines differ, so like runs' times can differ severalfold. K-points are counted before symmetry."], "measured": [{"quantity": "highest zone-centre phonon that isn't an LO mode", "value": 515, "conditions": "at room temperature, by Raman scattering, on a single crystal", "source": "Porto et al., Physical Review, 1967"}], "calculated": {"learned potentials": [{"method": "PET-MAD, harmonic, on a structure that the potential relaxed and DFT didn't", "program": "the learned potential PET-MAD", "relaxed_again_from": "r²SCAN", "calculation": "harmonic phonons in a learned potential", "values": {"highest phonon at Γ without LO–TO splitting": 525}, "minus_measured": {"highest phonon at Γ without LO–TO splitting": 10}, "vCPU_hours": 0.052, "longest_run": "phonopy, phonon spectrum and thermal properties from given force constants (6 atoms): 2 s on 4 vCPUs (AMD EPYC)"}, {"method": "PET-OMAD, harmonic, on a structure that the potential relaxed and DFT didn't", "program": "the learned potential PET-OMAD", "relaxed_again_from": "r²SCAN", "calculation": "harmonic phonons in a learned potential", "caution": "Some of these results are doubtful; see the notes after them.", "values": {"highest phonon at Γ without LO–TO splitting": 500}, "minus_measured": {"highest phonon at Γ without LO–TO splitting": -15}, "vCPU_hours": 0.038, "longest_run": "phonopy, phonon spectrum and thermal properties from given force constants (6 atoms): 2 s on 4 vCPUs (AMD EPYC)", "notes_on_the_results": {"notes": ["Stability: there are imaginary modes at 1 of the 11 wavevectors that were calculated.", "With every imaginary mode taken as a real one of the same size, the sums over the zone give a mean frequency of 313 cm⁻¹, a zero-point energy of 58.2 meV per atom, and at 298 K an entropy of 19.8 and a heat capacity of 20.3 J/(K·mol of atoms)."]}}, {"method": "PET-OMat, harmonic, on a structure that the potential relaxed and DFT didn't", "program": "the learned potential PET-OMat", "relaxed_again_from": "r²SCAN", "calculation": "harmonic phonons in a learned potential", "caution": "Some of these results are doubtful; see the notes after them.", "values": {"highest phonon at Γ without LO–TO splitting": 491}, "minus_measured": {"highest phonon at Γ without LO–TO splitting": -24}, "vCPU_hours": 0.038, "longest_run": "phonopy, phonon dispersion from given force constants (6 atoms): 2 s on 4 vCPUs (AMD EPYC)", "notes_on_the_results": {"notes": ["Stability: there are imaginary modes at 1 of the 11 wavevectors that were calculated.", "With every imaginary mode taken as a real one of the same size, the sums over the zone give a mean frequency of 307 cm⁻¹, a zero-point energy of 57.0 meV per atom, and at 298 K an entropy of 20.0 and a heat capacity of 20.5 J/(K·mol of atoms)."]}}], "the local density approximation": [{"method": "LDA", "program": "our DFT code", "structure_from": "LDA", "calculation": "lattice dynamics at Γ", "values": {"highest phonon at Γ without LO–TO splitting": 525}, "minus_measured": {"highest phonon at Γ without LO–TO splitting": 10}, "vCPU_hours": 0.012, "longest_run": "Our DFT code, LDA DFPT Γ-point phonons with their ground state (6 atoms, 144 k-points): 11 s on 4 vCPUs (Intel Xeon)"}], "GGAs": [{"method": "AM05", "program": "VASP 6.6.1", "structure_from": "AM05", "calculation": "lattice dynamics at Γ", "values": {"highest phonon at Γ without LO–TO splitting": 492}, "minus_measured": {"highest phonon at Γ without LO–TO splitting": -23}}, {"method": "BLYP", "program": "our DFT code", "structure_from": "BLYP", "calculation": "lattice dynamics at Γ", "values": {"highest phonon at Γ without LO–TO splitting": 484}, "minus_measured": {"highest phonon at Γ without LO–TO splitting": -31}, "vCPU_hours": 0.013, "longest_run": "Our DFT code, BLYP DFPT Γ-point phonons with their ground state (6 atoms, 128 k-points): 12 s on 4 vCPUs (Intel Xeon)"}, {"method": "PBE", "program": "our DFT code", "structure_from": "PBE", "calculation": "lattice dynamics at Γ", "values": {"highest phonon at Γ without LO–TO splitting": 487}, "minus_measured": {"highest phonon at Γ without LO–TO splitting": -28}, "vCPU_hours": 0.013, "longest_run": "Our DFT code, PBE DFPT Γ-point phonons with their ground state (6 atoms, 128 k-points): 12 s on 4 vCPUs (Intel Xeon)"}, {"method": "PBEsol", "program": "our DFT code", "structure_from": "PBEsol", "calculation": "lattice dynamics at Γ", "values": {"highest phonon at Γ without LO–TO splitting": 500}, "minus_measured": {"highest phonon at Γ without LO–TO splitting": -15}, "vCPU_hours": 0.016, "longest_run": "Our DFT code, PBEsol DFPT Γ-point phonons with their ground state (6 atoms, 128 k-points): 14 s on 4 vCPUs (Intel Xeon)"}, {"method": "PBEsol, harmonic, on the crystal relaxed again in that", "program": "our DFT code", "relaxed_again_from": "r²SCAN", "calculation": "harmonic phonons", "values": {"highest phonon at Γ without LO–TO splitting": 500}, "minus_measured": {"highest phonon at Γ without LO–TO splitting": -15}, "vCPU_hours": 1.1, "longest_run": "Our DFT code, PBEsol single point (48 atoms, 32 k-points): 29 s on 16 vCPUs (Intel Xeon)"}, {"method": "revPBE", "program": "our DFT code", "structure_from": "revPBE", "calculation": "lattice dynamics at Γ", "values": {"highest phonon at Γ without LO–TO splitting": 471}, "minus_measured": {"highest phonon at Γ without LO–TO splitting": -44}, "vCPU_hours": 0.011, "longest_run": "Our DFT code, revPBE DFPT Γ-point phonons with their ground state (6 atoms, 128 k-points): 10 s on 4 vCPUs (Intel Xeon)"}, {"method": "RPBE", "program": "our DFT code", "structure_from": "RPBE", "calculation": "lattice dynamics at Γ", "values": {"highest phonon at Γ without LO–TO splitting": 468}, "minus_measured": {"highest phonon at Γ without LO–TO splitting": -47}, "vCPU_hours": 0.0089, "longest_run": "Our DFT code, RPBE DFPT Γ-point phonons with their ground state (6 atoms, 128 k-points): 8 s on 4 vCPUs (Intel Xeon)"}], "GGAs with dispersion forces": [{"method": "BEEF-vdW", "program": "VASP 6.6.1", "structure_from": "BEEF-vdW", "calculation": "lattice dynamics at Γ", "values": {"highest phonon at Γ without LO–TO splitting": 487}, "minus_measured": {"highest phonon at Γ without LO–TO splitting": -28}}, {"method": "optB86b-vdW", "program": "VASP 6.6.1", "structure_from": "optB86b-vdW", "calculation": "lattice dynamics at Γ", "values": {"highest phonon at Γ without LO–TO splitting": 503}, "minus_measured": {"highest phonon at Γ without LO–TO splitting": -12}}, {"method": "optB88-vdW", "program": "VASP 6.6.1", "structure_from": "optB88-vdW", "calculation": "lattice dynamics at Γ", "values": {"highest phonon at Γ without LO–TO splitting": 505}, "minus_measured": {"highest phonon at Γ without LO–TO splitting": -10}}, {"method": "PBE+D3", "program": "our DFT code", "structure_from": "PBE+D3", "calculation": "lattice dynamics at Γ", "values": {"highest phonon at Γ without LO–TO splitting": 504}, "minus_measured": {"highest phonon at Γ without LO–TO splitting": -11}, "vCPU_hours": 0.024, "longest_run": "Our DFT code, PBE+D3 DFPT Γ-point phonons with their ground state (6 atoms, 128 k-points): 22 s on 4 vCPUs (Intel Xeon)"}, {"method": "rev-vdW-DF2", "program": "VASP 6.6.1", "structure_from": "rev-vdW-DF2", "calculation": "lattice dynamics at Γ", "values": {"highest phonon at Γ without LO–TO splitting": 500}, "minus_measured": {"highest phonon at Γ without LO–TO splitting": -15}}, {"method": "revPBE+D3", "program": "our DFT code", "structure_from": "revPBE+D3", "calculation": "lattice dynamics at Γ", "values": {"highest phonon at Γ without LO–TO splitting": 503}, "minus_measured": {"highest phonon at Γ without LO–TO splitting": -12}, "vCPU_hours": 0.0089, "longest_run": "Our DFT code, revPBE+D3 DFPT Γ-point phonons with their ground state (6 atoms, 128 k-points): 8 s on 4 vCPUs (Intel Xeon)"}, {"method": "rVV10", "program": "VASP 6.6.1", "structure_from": "rVV10", "calculation": "lattice dynamics at Γ", "values": {"highest phonon at Γ without LO–TO splitting": 503}, "minus_measured": {"highest phonon at Γ without LO–TO splitting": -12}}, {"method": "vdW-DF-cx", "program": "VASP 6.6.1", "structure_from": "vdW-DF-cx", "calculation": "lattice dynamics at Γ", "values": {"highest phonon at Γ without LO–TO splitting": 495}, "minus_measured": {"highest phonon at Γ without LO–TO splitting": -20}}, {"method": "vdW-DF2", "program": "VASP 6.6.1", "structure_from": "vdW-DF2", "calculation": "lattice dynamics at Γ", "values": {"highest phonon at Γ without LO–TO splitting": 495}, "minus_measured": {"highest phonon at Γ without LO–TO splitting": -20}}, {"method": "vdW-DF3-opt2", "program": "VASP 6.6.1", "structure_from": "vdW-DF3-opt2", "calculation": "lattice dynamics at Γ", "values": {"highest phonon at Γ without LO–TO splitting": 503}, "minus_measured": {"highest phonon at Γ without LO–TO splitting": -12}}], "meta-GGAs": [{"method": "LAK", "program": "VASP 6.6.1", "structure_from": "LAK", "calculation": "lattice dynamics at Γ", "values": {"highest phonon at Γ without LO–TO splitting": 529}, "minus_measured": {"highest phonon at Γ without LO–TO splitting": 14}}, {"method": "MS2", "program": "VASP 6.6.1", "structure_from": "MS2", "calculation": "lattice dynamics at Γ", "values": {"highest phonon at Γ without LO–TO splitting": 516}, "minus_measured": {"highest phonon at Γ without LO–TO splitting": 1}}, {"method": "OFR2", "program": "VASP 6.6.1", "structure_from": "OFR2", "calculation": "lattice dynamics at Γ", "values": {"highest phonon at Γ without LO–TO splitting": 517}, "minus_measured": {"highest phonon at Γ without LO–TO splitting": 2}}, {"method": "revTPSS", "program": "VASP 6.6.1", "structure_from": "revTPSS", "calculation": "lattice dynamics at Γ", "values": {"highest phonon at Γ without LO–TO splitting": 501}, "minus_measured": {"highest phonon at Γ without LO–TO splitting": -14}}, {"method": "r²SCAN", "program": "our DFT code", "structure_from": "r²SCAN", "calculation": "lattice dynamics at Γ", "values": {"highest phonon at Γ without LO–TO splitting": 517}, "minus_measured": {"highest phonon at Γ without LO–TO splitting": 2}, "vCPU_hours": 0.018, "longest_run": "Our DFT code, r²SCAN DFPT Γ-point phonons with their ground state (6 atoms, 128 k-points): 16 s on 4 vCPUs (Intel Xeon)"}, {"method": "r²SCAN+D3", "program": "our DFT code", "structure_from": "r²SCAN+D3", "calculation": "lattice dynamics at Γ", "values": {"highest phonon at Γ without LO–TO splitting": 525}, "minus_measured": {"highest phonon at Γ without LO–TO splitting": 10}, "vCPU_hours": 0.032, "longest_run": "Our DFT code, r²SCAN+D3 DFPT Γ-point phonons with their ground state (6 atoms, 128 k-points): 29 s on 4 vCPUs (Intel Xeon)"}, {"method": "r²SCAN+D4", "program": "our DFT code", "structure_from": "r²SCAN+D4", "calculation": "lattice dynamics at Γ", "values": {"highest phonon at Γ without LO–TO splitting": 522}, "minus_measured": {"highest phonon at Γ without LO–TO splitting": 7}, "vCPU_hours": 0.052, "longest_run": "Our DFT code, r²SCAN+D4 finite-difference Γ-point phonons with their ground state (6 atoms, 128 k-points): 47 s on 4 vCPUs (Intel Xeon)"}, {"method": "r²SCAN+rVV10", "program": "our DFT code", "structure_from": "r²SCAN+rVV10", "calculation": "lattice dynamics at Γ", "values": {"highest phonon at Γ without LO–TO splitting": 524}, "minus_measured": {"highest phonon at Γ without LO–TO splitting": 9}, "vCPU_hours": 0.26, "longest_run": "Our DFT code, r²SCAN+rVV10 finite-difference Γ-point phonons with their ground state (6 atoms, 128 k-points): 3.9 min on 4 vCPUs (Intel Xeon)"}, {"method": "r²SCAN, harmonic", "program": "our DFT code", "structure_from": "r²SCAN", "calculation": "harmonic phonons", "values": {"highest phonon at Γ without LO–TO splitting": 517}, "minus_measured": {"highest phonon at Γ without LO–TO splitting": 2}, "vCPU_hours": 2.6, "longest_run": "Our DFT code, r²SCAN single point (48 atoms, 32 k-points): 89 s on 16 vCPUs (Intel Xeon)"}, {"method": "r²SCAN-L", "program": "VASP 6.6.1", "structure_from": "r²SCAN-L", "calculation": "lattice dynamics at Γ", "values": {"highest phonon at Γ without LO–TO splitting": 518}, "minus_measured": {"highest phonon at Γ without LO–TO splitting": 3}}, {"method": "SCAN", "program": "VASP 6.6.1", "structure_from": "SCAN", "calculation": "lattice dynamics at Γ", "values": {"highest phonon at Γ without LO–TO splitting": 527}, "minus_measured": {"highest phonon at Γ without LO–TO splitting": 12}}], "hybrid functionals": [{"method": "B3LYP", "program": "our DFT code", "structure_from": "B3LYP", "calculation": "lattice dynamics at Γ", "values": {"highest phonon at Γ without LO–TO splitting": 506}, "minus_measured": {"highest phonon at Γ without LO–TO splitting": -9}, "vCPU_hours": 0.24, "longest_run": "Our DFT code, B3LYP DFPT Γ-point phonons with their ground state (6 atoms, 128 k-points): 55 s on 16 vCPUs (Intel Xeon)"}, {"method": "HSE06", "program": "our DFT code", "structure_from": "HSE06", "calculation": "lattice dynamics at Γ", "values": {"highest phonon at Γ without LO–TO splitting": 511}, "minus_measured": {"highest phonon at Γ without LO–TO splitting": -4}, "vCPU_hours": 0.24, "longest_run": "Our DFT code, HSE06 DFPT Γ-point phonons with their ground state (6 atoms, 128 k-points): 54 s on 16 vCPUs (Intel Xeon)"}, {"method": "HSE06+D3", "program": "our DFT code", "structure_from": "HSE06+D3", "calculation": "lattice dynamics at Γ", "values": {"highest phonon at Γ without LO–TO splitting": 528}, "minus_measured": {"highest phonon at Γ without LO–TO splitting": 13}, "vCPU_hours": 0.28, "longest_run": "Our DFT code, HSE06+D3 DFPT Γ-point phonons with their ground state (6 atoms, 128 k-points): 62 s on 16 vCPUs (Intel Xeon)"}, {"method": "HSEsol", "program": "our DFT code", "structure_from": "HSEsol", "calculation": "lattice dynamics at Γ", "values": {"highest phonon at Γ without LO–TO splitting": 520}, "minus_measured": {"highest phonon at Γ without LO–TO splitting": 5}, "vCPU_hours": 0.59, "longest_run": "Our DFT code, HSEsol DFPT Γ-point phonons with their ground state (6 atoms, 128 k-points): 2.2 min on 16 vCPUs (Intel Xeon)"}, {"method": "PBE0", "program": "our DFT code", "structure_from": "PBE0", "calculation": "lattice dynamics at Γ", "values": {"highest phonon at Γ without LO–TO splitting": 511}, "minus_measured": {"highest phonon at Γ without LO–TO splitting": -4}, "vCPU_hours": 0.22, "longest_run": "Our DFT code, PBE0 DFPT Γ-point phonons with their ground state (6 atoms, 128 k-points): 50 s on 16 vCPUs (Intel Xeon)"}, {"method": "r²SCAN0", "program": "our DFT code", "structure_from": "r²SCAN0", "calculation": "lattice dynamics at Γ", "values": {"highest phonon at Γ without LO–TO splitting": 530}, "minus_measured": {"highest phonon at Γ without LO–TO splitting": 15}, "vCPU_hours": 0.43, "longest_run": "Our DFT code, r²SCAN0 DFPT Γ-point phonons with their ground state (6 atoms, 200 k-points): 96 s on 16 vCPUs (Intel Xeon)"}, {"method": "r²SCANh", "program": "our DFT code", "structure_from": "r²SCANh", "calculation": "lattice dynamics at Γ", "values": {"highest phonon at Γ without LO–TO splitting": 523}, "minus_measured": {"highest phonon at Γ without LO–TO splitting": 8}, "vCPU_hours": 0.24, "longest_run": "Our DFT code, r²SCANh DFPT Γ-point phonons with their ground state (6 atoms, 128 k-points): 54 s on 16 vCPUs (Intel Xeon)"}]}}